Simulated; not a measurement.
{"formula": "CsH", "space_group": "Fm-3m", "property": "formation and cohesive energy", "units": {"formation energy": "eV per atom", "cohesive energy": "eV per atom"}, "notes": ["A measured enthalpy of formation is usually for about 298 K, and from the elements in their standard states. It includes zero-point motion and the heat that the compound and its elements take up from 0 K, which a calculated formation energy leaves out.", "The measured volume is a single paper's, mostly at room temperature, and other papers' can differ from it by 1 or 2%.", "The starting structure is a measured one from the Crystallography Open Database, with 2 atoms in the primitive cell.", "A method without structure_from relaxed the crystal itself. Its time sums all of its runs on this crystal, with any search of magnetic orders. A method with structure_from starts from that ground state, whose runs its time leaves out, and so does one with relaxed_again_from, which then relaxes the crystal by its own method. Runs on elements and free atoms, which many crystals share, are mostly left out too. Machines differ, so like runs' times can differ severalfold. K-points are counted before symmetry."], "measured": [{"quantity": "enthalpy of formation", "value": -0.281, "conditions": "at 298 K, from a table of recommended values, taken here to be of the form with space group Fm-3m", "source": "assessed by Wagman et al., NBS Technical Note 270-8, 1981"}, {"quantity": "cohesive energy", "value": 1.81, "conditions": "as an enthalpy, which we made from the first enthalpy of formation above and the elements' measured enthalpies of atomisation at 298 K", "source": "for the elements, Cox et al., CODATA Key Values for Thermodynamics, 1989", "remark": "Vibrations, and the free atoms' spin–orbit coupling, usually put such a value below the cohesive energy that is calculated without them, most of all with light or with heavy elements."}], "calculated": {"learned potentials": [{"method": "MACE-MPA-0 (a learned potential that was trained on PBE), at its own relaxed structure and not DFT's", "program": "UPET 0.3.1; MACE 0.3.16; ASE 3.30", "values": {"formation energy": -0.139}, "minus_measured": {"formation energy": 0.142}, "vCPU_hours": 0.16, "longest_run": "The learned potentials MACE-MPA-0, PET-MAD, PET-OMat and PET-OMATPES, relaxation in each (11 atoms): 32 s on 4 vCPUs (AMD EPYC)", "time_is_shared_with": ["PET-MAD", "PET-OMATPES", "PET-OMat"]}, {"method": "PET-MAD (a learned potential that was trained on r²SCAN), at its own relaxed structure and not DFT's", "program": "UPET 0.3.1; MACE 0.3.16; ASE 3.30", "values": {"formation energy": -0.26}, "minus_measured": {"formation energy": 0.021}, "vCPU_hours": 0.16, "longest_run": "The learned potentials MACE-MPA-0, PET-MAD, PET-OMat and PET-OMATPES, relaxation in each (11 atoms): 32 s on 4 vCPUs (AMD EPYC)", "time_is_shared_with": ["PET-OMATPES", "PET-OMat", "MACE-MPA-0"]}, {"method": "PET-OMat (a learned potential that was trained on PBE), at its own relaxed structure and not DFT's", "program": "UPET 0.3.1; MACE 0.3.16; ASE 3.30", "values": {"formation energy": -0.16}, "minus_measured": {"formation energy": 0.121}, "vCPU_hours": 0.16, "longest_run": "The learned potentials MACE-MPA-0, PET-MAD, PET-OMat and PET-OMATPES, relaxation in each (11 atoms): 32 s on 4 vCPUs (AMD EPYC)", "time_is_shared_with": ["PET-MAD", "PET-OMATPES", "MACE-MPA-0"]}, {"method": "PET-OMATPES (a learned potential that was trained on r²SCAN), at its own relaxed structure and not DFT's", "program": "UPET 0.3.1; MACE 0.3.16; ASE 3.30", "values": {"formation energy": -0.271}, "minus_measured": {"formation energy": 0.01}, "vCPU_hours": 0.16, "longest_run": "The learned potentials MACE-MPA-0, PET-MAD, PET-OMat and PET-OMATPES, relaxation in each (11 atoms): 32 s on 4 vCPUs (AMD EPYC)", "time_is_shared_with": ["PET-MAD", "PET-OMat", "MACE-MPA-0"]}], "the local density approximation": [{"method": "LDA", "program": "our DFT code", "notes": ["Its PAW files were made for PBE, and in tests two programs' LDA formation energies typically differed by 0.01 eV per atom, and by 0.02 in oxides."], "values": {"formation energy": -0.29}, "minus_measured": {"formation energy": -0.009}, "volume_above_measured_percent": -12.6, "vCPU_hours": 0.0078, "longest_run": "Our DFT code, LDA relaxation (2 atoms, 5×5×5 k-mesh, 5 steps): 3 s on 4 vCPUs (AMD EPYC)"}], "GGAs": [{"method": "AM05", "program": "VASP 6.6.1", "notes": ["H₂ and N₂ may have been run in smaller boxes in this functional, which moves their energies by about 4 and 3 meV per atom."], "values": {"formation energy": -0.137}, "minus_measured": {"formation energy": 0.144}, "volume_above_measured_percent": 1.1}, {"method": "BLYP", "program": "our DFT code", "values": {"formation energy": -0.196}, "minus_measured": {"formation energy": 0.085}, "volume_above_measured_percent": 10.7, "vCPU_hours": 0.016, "longest_run": "Our DFT code, BLYP relaxation (2 atoms, 5×5×5 k-mesh, 5 steps): 3 s on 4 vCPUs (AMD EPYC)"}, {"method": "PBE", "program": "VASP 6.6.1", "values": {"formation energy": -0.163}, "minus_measured": {"formation energy": 0.118}, "volume_above_measured_percent": 2.7}, {"method": "PBE", "program": "our DFT code", "values": {"formation energy": -0.16}, "minus_measured": {"formation energy": 0.121}, "volume_above_measured_percent": 2.8, "vCPU_hours": 0.011, "longest_run": "Our DFT code, PBE relaxation (2 atoms, 5×5×5 k-mesh, 4 steps): 3 s on 4 vCPUs (AMD EPYC)"}, {"method": "PBEsol", "program": "our DFT code", "values": {"formation energy": -0.197}, "minus_measured": {"formation energy": 0.084}, "volume_above_measured_percent": -5.9, "vCPU_hours": 0.01, "longest_run": "Our DFT code, PBEsol relaxation (2 atoms, 5×5×5 k-mesh, 4 steps): 3 s on 4 vCPUs (AMD EPYC)"}, {"method": "PBEsol", "program": "VASP 6.6.1", "values": {"formation energy": -0.201}, "minus_measured": {"formation energy": 0.08}, "volume_above_measured_percent": -5.9}, {"method": "revPBE", "program": "our DFT code", "values": {"formation energy": -0.11}, "minus_measured": {"formation energy": 0.171}, "volume_above_measured_percent": 11.5, "vCPU_hours": 0.012, "longest_run": "Our DFT code, revPBE single point (2 atoms, 5×5×5 k-mesh, spin-polarised): 2 s on 4 vCPUs (AMD EPYC)"}, {"method": "RPBE", "program": "our DFT code", "values": {"formation energy": -0.109}, "minus_measured": {"formation energy": 0.172}, "volume_above_measured_percent": 13.8, "vCPU_hours": 0.011, "longest_run": "Our DFT code, RPBE relaxation (2 atoms, 5×5×5 k-mesh, 5 steps): 2 s on 4 vCPUs (AMD EPYC)"}], "GGAs with dispersion forces": [{"method": "BEEF-vdW", "program": "VASP 6.6.1", "values": {"formation energy": -0.217}, "minus_measured": {"formation energy": 0.064}, "volume_above_measured_percent": 7.1}, {"method": "optB86b-vdW", "program": "VASP 6.6.1", "values": {"formation energy": -0.279}, "minus_measured": {"formation energy": 0.002}, "volume_above_measured_percent": -4.1}, {"method": "optB88-vdW", "program": "VASP 6.6.1", "values": {"formation energy": -0.306}, "minus_measured": {"formation energy": -0.025}, "volume_above_measured_percent": -3.9}, {"method": "PBE+D3", "program": "our DFT code", "values": {"formation energy": -0.223}, "minus_measured": {"formation energy": 0.058}, "volume_above_measured_percent": -2.7, "vCPU_hours": 0.0089, "longest_run": "Our DFT code, PBE+D3 single point (2 atoms, 9×9×9 k-mesh): 2 s on 4 vCPUs (AMD EPYC)"}, {"method": "rev-vdW-DF2", "program": "VASP 6.6.1", "values": {"formation energy": -0.248}, "minus_measured": {"formation energy": 0.033}, "volume_above_measured_percent": -3.1}, {"method": "revPBE+D3", "program": "our DFT code", "values": {"formation energy": -0.218}, "minus_measured": {"formation energy": 0.063}, "volume_above_measured_percent": 1.4, "vCPU_hours": 0.014, "longest_run": "Our DFT code, revPBE+D3 relaxation (2 atoms, 5×5×5 k-mesh, 4 steps): 3 s on 4 vCPUs (AMD EPYC)"}, {"method": "rVV10", "program": "VASP 6.6.1", "values": {"formation energy": -0.263}, "minus_measured": {"formation energy": 0.018}, "volume_above_measured_percent": -4.8}, {"method": "vdW-DF-cx", "program": "VASP 6.6.1", "values": {"formation energy": -0.262}, "minus_measured": {"formation energy": 0.019}, "volume_above_measured_percent": -3.9}, {"method": "vdW-DF2", "program": "VASP 6.6.1", "values": {"formation energy": -0.314}, "minus_measured": {"formation energy": -0.033}, "volume_above_measured_percent": 3.7}, {"method": "vdW-DF3-opt2", "program": "VASP 6.6.1", "values": {"formation energy": -0.262}, "minus_measured": {"formation energy": 0.019}, "volume_above_measured_percent": -4.6}, {"method": "BEEF-vdW, with its ensemble's spread", "program": "VASP 6.6.1", "relaxed_again_from": "r²SCAN+rVV10", "uncertainty_of_the_calculation": {"formation energy": 0.12}, "values": {"formation energy": -0.217}, "minus_measured": {"formation energy": 0.064}}], "meta-GGAs": [{"method": "LAK", "program": "VASP 6.6.1", "values": {"formation energy": -0.296}, "minus_measured": {"formation energy": -0.015}, "volume_above_measured_percent": -0.3}, {"method": "MS2", "program": "VASP 6.6.1", "values": {"formation energy": -0.262}, "minus_measured": {"formation energy": 0.019}, "volume_above_measured_percent": 0.6}, {"method": "revTPSS", "program": "VASP 6.6.1", "notes": ["In our tests this functional took one or more elements, which it isn't run on, to energies that seem too low by over 0.1 eV per atom. A compound could do the same."], "values": {"formation energy": -0.226}, "minus_measured": {"formation energy": 0.055}, "volume_above_measured_percent": 0.1}, {"method": "r²SCAN", "program": "our DFT code", "values": {"formation energy": -0.26, "cohesive energy": 1.77}, "minus_measured": {"formation energy": 0.021, "cohesive energy": -0.04}, "volume_above_measured_percent": 0.0, "vCPU_hours": 0.011, "longest_run": "Our DFT code, r²SCAN single point (2 atoms, 5×5×5 k-mesh, spin-polarised): 2 s on 4 vCPUs (AMD EPYC)"}, {"method": "r²SCAN", "program": "VASP 6.6.1", "values": {"formation energy": -0.261, "cohesive energy": 1.77}, "minus_measured": {"formation energy": 0.02, "cohesive energy": -0.04}, "volume_above_measured_percent": 0.0}, {"method": "r²SCAN", "program": "ABINIT 10.8.3", "values": {"formation energy": -0.254}, "minus_measured": {"formation energy": 0.027}, "volume_above_measured_percent": 1.1}, {"method": "r²SCAN+D3", "program": "our DFT code", "values": {"formation energy": -0.292}, "minus_measured": {"formation energy": -0.011}, "volume_above_measured_percent": -2.6, "vCPU_hours": 0.013, "longest_run": "Our DFT code, r²SCAN+D3 single point (2 atoms, 5×5×5 k-mesh, spin-polarised): 5 s on 4 vCPUs (AMD EPYC)"}, {"method": "r²SCAN+D4", "program": "our DFT code", "values": {"formation energy": -0.317}, "minus_measured": {"formation energy": -0.036}, "volume_above_measured_percent": -3.4, "vCPU_hours": 0.016, "longest_run": "Our DFT code, r²SCAN+D4 single point (2 atoms, 5×5×5 k-mesh, spin-polarised): 4 s on 4 vCPUs (AMD EPYC)"}, {"method": "r²SCAN+rVV10", "program": "our DFT code", "values": {"formation energy": -0.294, "cohesive energy": 1.85}, "minus_measured": {"formation energy": -0.013, "cohesive energy": 0.04}, "volume_above_measured_percent": -4.2, "vCPU_hours": 0.026, "longest_run": "Our DFT code, r²SCAN+rVV10 relaxation (2 atoms, 5×5×5 k-mesh, 4 steps): 5 s on 4 vCPUs (AMD EPYC)"}, {"method": "SCAN", "program": "VASP 6.6.1", "values": {"formation energy": -0.268}, "minus_measured": {"formation energy": 0.013}, "volume_above_measured_percent": -1.2}], "hybrid functionals": [{"method": "B3LYP", "program": "our DFT code", "values": {"formation energy": -0.247}, "minus_measured": {"formation energy": 0.034}, "volume_above_measured_percent": 6.9, "vCPU_hours": 0.09, "longest_run": "Our DFT code, B3LYP single point with band energies (2 atoms, 5×5×5 k-mesh, bands at 1 k-point): 8 s on 16 vCPUs (Intel Xeon)"}, {"method": "HSE06", "program": "our DFT code", "values": {"formation energy": -0.184}, "minus_measured": {"formation energy": 0.097}, "volume_above_measured_percent": 0.7, "vCPU_hours": 0.069, "longest_run": "Our DFT code, HSE06 relaxation (2 atoms, 4×4×4 k-mesh, 3 steps): 8 s on 16 vCPUs (Intel Xeon)"}, {"method": "HSE06", "program": "VASP 6.6.1", "values": {"formation energy": -0.188}, "minus_measured": {"formation energy": 0.093}, "volume_above_measured_percent": 1.2}, {"method": "HSE06+D3", "program": "our DFT code", "values": {"formation energy": -0.285}, "minus_measured": {"formation energy": -0.004}, "volume_above_measured_percent": -7.8, "vCPU_hours": 0.13, "longest_run": "Our DFT code, HSE06+D3 relaxation (2 atoms, 5×5×5 k-mesh, 4 steps): 19 s on 16 vCPUs (AMD EPYC)"}, {"method": "HSEsol", "program": "our DFT code", "values": {"formation energy": -0.222}, "minus_measured": {"formation energy": 0.059}, "volume_above_measured_percent": -4.9, "vCPU_hours": 0.16, "longest_run": "Our DFT code, HSEsol relaxation (2 atoms, 4×4×4 k-mesh, 4 steps): 20 s on 16 vCPUs (Intel Xeon)"}, {"method": "PBE0", "program": "our DFT code", "values": {"formation energy": -0.204}, "minus_measured": {"formation energy": 0.077}, "volume_above_measured_percent": 1.0, "vCPU_hours": 0.11, "longest_run": "Our DFT code, PBE0 relaxation (2 atoms, 4×4×4 k-mesh, 5 steps): 13 s on 16 vCPUs (Intel Xeon)"}, {"method": "r²SCAN0", "program": "our DFT code", "values": {"formation energy": -0.268}, "minus_measured": {"formation energy": 0.013}, "volume_above_measured_percent": 0.0, "vCPU_hours": 0.061, "longest_run": "Our DFT code, r²SCAN0 single point with band energies (2 atoms, 5×5×5 k-mesh, bands at 1 k-point): 5 s on 16 vCPUs (AMD EPYC)"}, {"method": "r²SCANh", "program": "our DFT code", "values": {"formation energy": -0.263}, "minus_measured": {"formation energy": 0.018}, "volume_above_measured_percent": 0.0, "vCPU_hours": 0.061, "longest_run": "Our DFT code, r²SCANh relaxation (2 atoms, 4×4×4 k-mesh, 2 steps): 5 s on 16 vCPUs (Intel Xeon)"}], "the RPA": [{"method": "RPA", "program": "VASP 6.6.1", "structure_from": "r²SCAN+rVV10", "uncertainty_of_the_calculation": {"formation energy": 0.03}, "notes": ["The RPA's orbitals, r²SCAN's and not PBEsol's, were chosen here partly because they matched measured energies and volumes slightly better, in tests that may have included this crystal."], "values": {"formation energy": -0.28}, "minus_measured": {"formation energy": 0.0}}], "quantum Monte Carlo and coupled clusters": [{"method": "AFQMC", "program": "Our DFT code; VASP 6.6.1", "structure_from": "r²SCAN+rVV10", "uncertainty_of_the_calculation": {"cohesive energy": 0.06}, "notes": ["Our DFT code calculated the energy by auxiliary-field quantum Monte Carlo (AFQMC) for the structure that r²SCAN+rVV10 relaxed, in a supercell of 8 atoms at one k-point, with a basis made from PBEsol's orbitals. VASP carried it to the infinite crystal by the random-phase approximation (RPA) on Hartree–Fock orbitals."], "values": {"cohesive energy": 1.85}, "minus_measured": {"cohesive energy": 0.04}}, {"method": "diffusion Monte Carlo", "program": "QMCPACK 4.4.0; Quantum ESPRESSO 7.5", "structure_from": "r²SCAN+rVV10", "uncertainty_of_the_calculation": {"cohesive energy": 0.07}, "values": {"cohesive energy": 1.8}, "minus_measured": {"cohesive energy": -0.01}}]}, "without_a_value": [{"methods": ["r²SCAN-L in VASP"], "why": "Our set-up doesn't run it."}, {"methods": ["OFR2 in VASP"], "why": "Our set-up doesn't run it."}]}